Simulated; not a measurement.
{"formula": "LaFe4Sb12", "space_group": "Im-3", "property": "Sommerfeld coefficient", "units": {"Sommerfeld coefficient": "mJ/(mol K²)"}, "notes": ["A measured coefficient includes the enhancement of the electrons' mass by phonons and by spin fluctuations.", "A value from a ground state's bands leaves out spin–orbit coupling.", "The starting structure is a calculated one from the Materials Project, with 17 atoms in the primitive cell.", "The ground states with a U are in PBE+U (U = 3.5 eV on Fe).", "Each ground state has the lowest of a few collinear magnetic orders, which needn't be the real crystal's.", "A method without structure_from relaxed the crystal itself. Its time sums all of its runs on this crystal, with any search of magnetic orders. A method with structure_from starts from that ground state, whose runs its time leaves out, and so does one with relaxed_again_from, which then relaxes the crystal by its own method. Runs on elements and free atoms, which many crystals share, are mostly left out too. Machines differ, so like runs' times can differ severalfold. K-points are counted before symmetry."], "measured": [{"quantity": "Sommerfeld coefficient", "value": 122, "conditions": "at low temperatures, by thermal-relaxation calorimetry, on a polycrystal", "source": "Matsuhira et al., Journal of the Physical Society of Japan, 2009"}], "calculated": {"GGAs": [{"method": "BLYP's bands alone, averaged over about 0.1 eV", "program": "our DFT code", "qualified_as": {"Sommerfeld coefficient": "in its own ferromagnetic order"}, "values": {"Sommerfeld coefficient": 23.0}, "minus_measured": {"Sommerfeld coefficient": -99.0}, "magnetic_order": "ferromagnetic, undecided", "vCPU_hours": 1.4, "longest_run": "Our DFT code, BLYP relaxation (34 atoms, 54 k-points, spin-polarised, 8 steps): 48 s on 16 vCPUs (AMD EPYC)"}, {"method": "PBE's bands alone, averaged over about 0.1 eV", "program": "our DFT code", "qualified_as": {"Sommerfeld coefficient": "in its own ferromagnetic order"}, "values": {"Sommerfeld coefficient": 24.4}, "minus_measured": {"Sommerfeld coefficient": -97.6}, "magnetic_order": "ferromagnetic", "vCPU_hours": 4.2, "longest_run": "Our DFT code, PBE single point (17 atoms, 5×5×5 k-mesh, spin-polarised, light settings): 5.4 min on 16 vCPUs (Intel Xeon)"}, {"method": "revPBE's bands alone, averaged over about 0.1 eV", "program": "our DFT code", "qualified_as": {"Sommerfeld coefficient": "in its own ferromagnetic order"}, "values": {"Sommerfeld coefficient": 23.4}, "minus_measured": {"Sommerfeld coefficient": -98.6}, "magnetic_order": "ferromagnetic", "vCPU_hours": 3.9, "longest_run": "Our DFT code, revPBE single point (17 atoms, 5×5×5 k-mesh, spin-polarised, light settings): 3.7 min on 16 vCPUs (AMD EPYC)"}, {"method": "RPBE's bands alone, averaged over about 0.1 eV", "program": "our DFT code", "qualified_as": {"Sommerfeld coefficient": "in its own ferromagnetic order"}, "values": {"Sommerfeld coefficient": 22.9}, "minus_measured": {"Sommerfeld coefficient": -99.1}, "magnetic_order": "ferromagnetic, undecided", "vCPU_hours": 3.4, "longest_run": "Our DFT code, RPBE single point (17 atoms, 5×5×5 k-mesh, spin-polarised, light settings): 3.0 min on 16 vCPUs (AMD EPYC)"}], "GGAs with dispersion forces": [{"method": "BEEF-vdW's bands alone, averaged over about 0.1 eV", "program": "VASP 6.6.1", "qualified_as": {"Sommerfeld coefficient": "in its own ferromagnetic order"}, "values": {"Sommerfeld coefficient": 21.7}, "minus_measured": {"Sommerfeld coefficient": -100.3}, "magnetic_order": "ferromagnetic, undecided"}, {"method": "rVV10's bands alone, averaged over about 0.1 eV", "program": "VASP 6.6.1", "qualified_as": {"Sommerfeld coefficient": "in its own ferromagnetic order"}, "values": {"Sommerfeld coefficient": 22.6}, "minus_measured": {"Sommerfeld coefficient": -99.4}, "magnetic_order": "ferromagnetic"}, {"method": "vdW-DF2's bands alone, averaged over about 0.1 eV", "program": "VASP 6.6.1", "qualified_as": {"Sommerfeld coefficient": "in its own ferromagnetic order"}, "values": {"Sommerfeld coefficient": 20.1}, "minus_measured": {"Sommerfeld coefficient": -101.9}, "magnetic_order": "ferromagnetic, undecided"}], "meta-GGAs": [{"method": "LAK's bands alone, averaged over about 0.1 eV", "program": "VASP 6.6.1", "qualified_as": {"Sommerfeld coefficient": "in its own antiferromagnetic order"}, "values": {"Sommerfeld coefficient": 23.4}, "minus_measured": {"Sommerfeld coefficient": -98.6}, "magnetic_order": "antiferromagnetic"}, {"method": "MS2's bands alone, averaged over about 0.1 eV", "program": "VASP 6.6.1", "qualified_as": {"Sommerfeld coefficient": "in its own ferromagnetic order"}, "values": {"Sommerfeld coefficient": 7.2}, "minus_measured": {"Sommerfeld coefficient": -114.8}, "magnetic_order": "ferromagnetic"}, {"method": "revTPSS's bands alone, averaged over about 0.1 eV", "program": "VASP 6.6.1", "qualified_as": {"Sommerfeld coefficient": "in its own ferromagnetic order"}, "values": {"Sommerfeld coefficient": 18.7}, "minus_measured": {"Sommerfeld coefficient": -103.3}, "magnetic_order": "ferromagnetic"}, {"method": "r²SCAN's bands alone, averaged over about 0.1 eV", "program": "our DFT code", "qualified_as": {"Sommerfeld coefficient": "in its own antiferromagnetic order"}, "values": {"Sommerfeld coefficient": 9.3}, "minus_measured": {"Sommerfeld coefficient": -112.7}, "magnetic_order": "antiferromagnetic", "vCPU_hours": 2.0, "longest_run": "Our DFT code, r²SCAN single point with band energies (34 atoms, 128 k-points, bands at 32 k-points, spin-polarised): 65 s on 16 vCPUs (AMD EPYC)"}, {"method": "r²SCAN+D3's bands alone, averaged over about 0.1 eV", "program": "our DFT code", "qualified_as": {"Sommerfeld coefficient": "in its own antiferromagnetic order"}, "values": {"Sommerfeld coefficient": 9.7}, "minus_measured": {"Sommerfeld coefficient": -112.3}, "magnetic_order": "antiferromagnetic", "vCPU_hours": 2.2, "longest_run": "Our DFT code, r²SCAN+D3 relaxation (17 atoms, 5×5×5 k-mesh, spin-polarised, 5 steps): 60 s on 16 vCPUs (Intel Xeon)"}, {"method": "r²SCAN+D4's bands alone, averaged over about 0.1 eV", "program": "our DFT code", "qualified_as": {"Sommerfeld coefficient": "in its own antiferromagnetic order"}, "values": {"Sommerfeld coefficient": 9.5}, "minus_measured": {"Sommerfeld coefficient": -112.5}, "magnetic_order": "antiferromagnetic", "vCPU_hours": 2.0, "longest_run": "Our DFT code, r²SCAN+D4 single point with band energies (34 atoms, 128 k-points, bands at 32 k-points, spin-polarised): 61 s on 16 vCPUs (AMD EPYC)"}, {"method": "r²SCAN+rVV10's bands alone, averaged over about 0.1 eV", "program": "our DFT code", "qualified_as": {"Sommerfeld coefficient": "in its own antiferromagnetic order"}, "values": {"Sommerfeld coefficient": 9.6}, "minus_measured": {"Sommerfeld coefficient": -112.4}, "magnetic_order": "antiferromagnetic", "vCPU_hours": 2.1, "longest_run": "Our DFT code, r²SCAN+rVV10 single point with band energies (34 atoms, 128 k-points, bands at 32 k-points, spin-polarised): 51 s on 16 vCPUs (AMD EPYC)"}], "functionals with a Hubbard U": [{"method": "PBE+U's bands alone, averaged over about 0.1 eV", "program": "our DFT code", "qualified_as": {"Sommerfeld coefficient": "in its own antiferromagnetic order"}, "values": {"Sommerfeld coefficient": 15.3}, "minus_measured": {"Sommerfeld coefficient": -106.7}, "magnetic_order": "antiferromagnetic", "vCPU_hours": 3.0, "longest_run": "Our DFT code, PBE+U search for the lowest filling of the orbitals (17 atoms, 2×2×2 k-mesh, spin-polarised, light settings): 5.0 min on 4 vCPUs (AMD EPYC)"}]}, "without_a_value": [{"methods": ["r²SCAN in VASP"], "why": "It gave no result. The electrons did not reach self-consistency."}, {"methods": ["SCAN in VASP"], "why": "Our set-up doesn't run it."}, {"methods": ["OFR2 in VASP"], "why": "Our set-up doesn't run it."}]}